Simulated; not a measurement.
{"formula": "Co2VGa", "space_group": "Fm-3m", "property": "formation and cohesive energy", "units": {"formation energy": "eV per atom", "cohesive energy": "eV per atom"}, "notes": ["A measured enthalpy of formation is usually for about 298 K, and from the elements in their standard states. It includes zero-point motion and the heat that the compound and its elements take up from 0 K, which a calculated formation energy leaves out.", "The measured volume is a single paper's, mostly at room temperature, and other papers' can differ from it by 1 or 2%.", "The starting structure is a measured one from the Crystallography Open Database, with 4 atoms in the primitive cell.", "Each ground state has the lowest of a few collinear magnetic orders, which needn't be the real crystal's.", "A method without structure_from relaxed the crystal itself. Its time sums all of its runs on this crystal, with any search of magnetic orders. A method with structure_from starts from that ground state, whose runs its time leaves out, and so does one with relaxed_again_from, which then relaxes the crystal by its own method. Runs on elements and free atoms, which many crystals share, are mostly left out too. Machines differ, so like runs' times can differ severalfold. K-points are counted before symmetry."], "measured": [{"quantity": "enthalpy of formation", "value": -0.294, "conditions": "at 298 K, by direct synthesis calorimetry, taken here to be of the form with space group Fm-3m", "source": "Yin et al., 2013"}, {"quantity": "cohesive energy", "value": 4.56, "conditions": "as an enthalpy, which we made from the first enthalpy of formation above and the elements' measured enthalpies of atomisation at 298 K", "source": "for the elements, McBride et al., NASA Glenn Coefficients for Calculating Thermodynamic Properties of Individual Species, 2002", "remark": "Vibrations, and the free atoms' spin–orbit coupling, usually put such a value below the cohesive energy that is calculated without them, most of all with light or with heavy elements."}], "calculated": {"learned potentials": [{"method": "MACE-MPA-0 (a learned potential that was trained on PBE), at its own relaxed structure and not DFT's", "program": "UPET 0.3.1; MACE 0.3.16; ASE 3.30", "values": {"formation energy": -0.303}, "minus_measured": {"formation energy": -0.009}, "vCPU_hours": 0.36, "longest_run": "The learned potentials MACE-MPA-0, PET-MAD, PET-OMat and PET-OMATPES, relaxation in each (8 atoms): 40 s on 4 vCPUs (AMD EPYC)", "time_is_shared_with": ["PET-OMATPES", "PET-OMat"]}, {"method": "PET-OMat (a learned potential that was trained on PBE), at its own relaxed structure and not DFT's", "program": "UPET 0.3.1; MACE 0.3.16; ASE 3.30", "values": {"formation energy": -0.311}, "minus_measured": {"formation energy": -0.017}, "vCPU_hours": 0.36, "longest_run": "The learned potentials MACE-MPA-0, PET-MAD, PET-OMat and PET-OMATPES, relaxation in each (8 atoms): 40 s on 4 vCPUs (AMD EPYC)", "time_is_shared_with": ["PET-OMATPES", "MACE-MPA-0"]}, {"method": "PET-OMATPES (a learned potential that was trained on r²SCAN), at its own relaxed structure and not DFT's", "program": "UPET 0.3.1; MACE 0.3.16; ASE 3.30", "notes": ["In our tests against r²SCAN, PET-OMATPES's formation energies were typically 0.1 eV too low for each Co (with a scatter of 0.1)."], "values": {"formation energy": -0.331}, "minus_measured": {"formation energy": -0.037}, "vCPU_hours": 0.36, "longest_run": "The learned potentials MACE-MPA-0, PET-MAD, PET-OMat and PET-OMATPES, relaxation in each (8 atoms): 40 s on 4 vCPUs (AMD EPYC)", "time_is_shared_with": ["PET-OMat", "MACE-MPA-0"]}], "the local density approximation": [{"method": "LDA", "program": "our DFT code", "notes": ["Its PAW files were made for PBE, and in tests two programs' LDA formation energies typically differed by 0.01 eV per atom, and by 0.02 in oxides."], "values": {"formation energy": -0.351}, "minus_measured": {"formation energy": -0.057}, "volume_above_measured_percent": -8.0, "magnetic_order": "ferromagnetic", "vCPU_hours": 0.48, "longest_run": "Our DFT code, LDA relaxation (8 atoms, 400 k-points, spin-polarised, 7 steps): 2.1 min on 4 vCPUs (Intel Xeon)"}], "GGAs": [{"method": "AM05", "program": "VASP 6.6.1", "values": {"formation energy": -0.35}, "minus_measured": {"formation energy": -0.056}, "volume_above_measured_percent": -6.5, "magnetic_order": "none", "notes_on_the_results": {"notes": ["Its relaxed structure has space group I4/mmm."]}}, {"method": "BLYP", "program": "our DFT code", "values": {"formation energy": -0.22}, "minus_measured": {"formation energy": 0.074}, "volume_above_measured_percent": 3.1, "magnetic_order": "ferromagnetic", "vCPU_hours": 0.31, "longest_run": "Our DFT code, BLYP relaxation (8 atoms, 392 k-points, spin-polarised, 10 steps): 41 s on 4 vCPUs (Intel Xeon)"}, {"method": "PBE", "program": "VASP 6.6.1", "values": {"formation energy": -0.305}, "minus_measured": {"formation energy": -0.011}, "volume_above_measured_percent": -0.9, "magnetic_order": "ferromagnetic"}, {"method": "PBE", "program": "our DFT code", "values": {"formation energy": -0.305}, "minus_measured": {"formation energy": -0.011}, "volume_above_measured_percent": -1.0, "magnetic_order": "ferromagnetic", "vCPU_hours": 0.29, "longest_run": "Our DFT code, PBE relaxation (8 atoms, 392 k-points, spin-polarised, 10 steps): 36 s on 4 vCPUs (Intel Xeon)"}, {"method": "PBEsol", "program": "our DFT code", "values": {"formation energy": -0.337}, "minus_measured": {"formation energy": -0.043}, "volume_above_measured_percent": -5.0, "magnetic_order": "ferromagnetic", "vCPU_hours": 0.3, "longest_run": "Our DFT code, PBEsol relaxation (8 atoms, 392 k-points, spin-polarised, 9 steps): 30 s on 4 vCPUs (Intel Xeon)"}, {"method": "PBEsol", "program": "VASP 6.6.1", "values": {"formation energy": -0.337}, "minus_measured": {"formation energy": -0.043}, "volume_above_measured_percent": -5.0, "magnetic_order": "ferromagnetic"}, {"method": "revPBE", "program": "our DFT code", "values": {"formation energy": -0.29}, "minus_measured": {"formation energy": 0.004}, "volume_above_measured_percent": 0.8, "magnetic_order": "ferromagnetic", "vCPU_hours": 0.31, "longest_run": "Our DFT code, revPBE relaxation (8 atoms, 392 k-points, spin-polarised, 11 steps): 48 s on 4 vCPUs (Intel Xeon)"}, {"method": "RPBE", "program": "our DFT code", "values": {"formation energy": -0.284}, "minus_measured": {"formation energy": 0.01}, "volume_above_measured_percent": 1.5, "magnetic_order": "ferromagnetic", "vCPU_hours": 4.2, "longest_run": "Our DFT code, RPBE relaxation (8 atoms, 392 k-points, spin-polarised, 17 steps): 6.3 min on 16 vCPUs (AMD EPYC)"}], "GGAs with dispersion forces": [{"method": "BEEF-vdW", "program": "VASP 6.6.1", "values": {"formation energy": -0.274}, "minus_measured": {"formation energy": 0.02}, "volume_above_measured_percent": 0.2, "magnetic_order": "ferromagnetic"}, {"method": "optB86b-vdW", "program": "VASP 6.6.1", "values": {"formation energy": -0.309}, "minus_measured": {"formation energy": -0.015}, "volume_above_measured_percent": -3.2, "magnetic_order": "ferromagnetic"}, {"method": "optB88-vdW", "program": "VASP 6.6.1", "values": {"formation energy": -0.287}, "minus_measured": {"formation energy": 0.007}, "volume_above_measured_percent": -1.6, "magnetic_order": "ferromagnetic"}, {"method": "PBE+D3", "program": "our DFT code", "values": {"formation energy": -0.344}, "minus_measured": {"formation energy": -0.05}, "volume_above_measured_percent": -4.3, "magnetic_order": "ferromagnetic", "vCPU_hours": 0.3, "longest_run": "Our DFT code, PBE+D3 relaxation (8 atoms, 392 k-points, spin-polarised, 11 steps): 33 s on 4 vCPUs (Intel Xeon)"}, {"method": "rev-vdW-DF2", "program": "VASP 6.6.1", "values": {"formation energy": -0.302}, "minus_measured": {"formation energy": -0.008}, "volume_above_measured_percent": -2.9, "magnetic_order": "ferromagnetic"}, {"method": "revPBE+D3", "program": "our DFT code", "values": {"formation energy": -0.363}, "minus_measured": {"formation energy": -0.069}, "volume_above_measured_percent": -5.6, "magnetic_order": "ferromagnetic", "vCPU_hours": 0.3, "longest_run": "Our DFT code, revPBE+D3 relaxation (8 atoms, 392 k-points, spin-polarised, 11 steps): 38 s on 4 vCPUs (Intel Xeon)"}, {"method": "rVV10", "program": "VASP 6.6.1", "values": {"formation energy": -0.281}, "minus_measured": {"formation energy": 0.013}, "volume_above_measured_percent": 0.3, "magnetic_order": "ferromagnetic"}, {"method": "vdW-DF-cx", "program": "VASP 6.6.1", "values": {"formation energy": -0.323}, "minus_measured": {"formation energy": -0.029}, "volume_above_measured_percent": -4.4, "magnetic_order": "ferromagnetic"}, {"method": "vdW-DF2", "program": "VASP 6.6.1", "values": {"formation energy": -0.185}, "minus_measured": {"formation energy": 0.109}, "volume_above_measured_percent": 5.7, "magnetic_order": "ferromagnetic"}, {"method": "vdW-DF3-opt2", "program": "VASP 6.6.1", "values": {"formation energy": -0.305}, "minus_measured": {"formation energy": -0.011}, "volume_above_measured_percent": -3.2, "magnetic_order": "ferromagnetic"}, {"method": "BEEF-vdW, with its ensemble's spread", "program": "VASP 6.6.1", "relaxed_again_from": "r²SCAN", "magnetic_order_of_its_ground_state": "ferromagnetic", "uncertainty_of_the_calculation": {"formation energy": 0.06}, "values": {"formation energy": -0.274}, "minus_measured": {"formation energy": 0.02}}], "meta-GGAs": [{"method": "LAK", "program": "VASP 6.6.1", "values": {"formation energy": -0.199}, "minus_measured": {"formation energy": 0.095}, "volume_above_measured_percent": 3.2, "magnetic_order": "antiferromagnetic", "notes_on_the_results": {"notes": ["Its formation energy is from ferromagnetic fcc Co (space group Fm-3m; LAK puts this form 66 meV per atom lower than hcp Co), bcc V (space group Im-3m, antiferromagnetic in LAK, unlike the real metal) and α-Ga (space group Cmce)."]}}, {"method": "MS2", "program": "VASP 6.6.1", "notes": ["In our tests on magnetic metals, MS2's runs in VASP on one structure settled in states up to 0.17 eV per atom apart."], "values": {"formation energy": -0.404}, "minus_measured": {"formation energy": -0.11}, "volume_above_measured_percent": -3.6, "magnetic_order": "ferromagnetic", "notes_on_the_results": {"notes": ["Its formation energy is from ferromagnetic fcc Co (space group Fm-3m, not its usual form), bcc V (space group Im-3m) and α-Ga (space group Cmce)."]}}, {"method": "revTPSS", "program": "VASP 6.6.1", "notes": ["In our tests this functional took one or more elements, which it isn't run on, to energies that seem too low by over 0.1 eV per atom. A compound could do the same."], "values": {"formation energy": -0.384}, "minus_measured": {"formation energy": -0.09}, "volume_above_measured_percent": -4.8, "magnetic_order": "ferromagnetic"}, {"method": "r²SCAN", "program": "our DFT code", "values": {"formation energy": -0.318, "cohesive energy": 4.56}, "minus_measured": {"formation energy": -0.024, "cohesive energy": 0.0}, "volume_above_measured_percent": -3.3, "magnetic_order": "ferromagnetic", "vCPU_hours": 0.84, "longest_run": "Our DFT code, r²SCAN single point (8 atoms, 864 k-points, spin-polarised): 72 s on 4 vCPUs (Intel Xeon)", "notes_on_the_results": {"notes": ["Its formation energy is from ferromagnetic fcc Co (space group Fm-3m, lower in r²SCAN than its usual form), bcc V (space group Im-3m) and α-Ga (space group Cmce)."]}}, {"method": "r²SCAN", "program": "VASP 6.6.1", "values": {"formation energy": -0.32, "cohesive energy": 4.54}, "minus_measured": {"formation energy": -0.026, "cohesive energy": -0.02}, "volume_above_measured_percent": -3.4, "magnetic_order": "ferromagnetic", "notes_on_the_results": {"notes": ["Its formation energy is from ferromagnetic fcc Co (space group Fm-3m, lower in r²SCAN than its usual form), bcc V (space group Im-3m) and α-Ga (space group Cmce)."]}}, {"method": "r²SCAN", "program": "ABINIT 10.8.3", "values": {"formation energy": -0.316}, "minus_measured": {"formation energy": -0.022}, "volume_above_measured_percent": -4.6, "magnetic_order": "ferromagnetic", "notes_on_the_results": {"notes": ["Its formation energy is from ferromagnetic fcc Co (space group Fm-3m, lower in r²SCAN than its usual form), bcc V (space group Im-3m) and α-Ga (space group Cmce)."]}}, {"method": "r²SCAN+D3", "program": "our DFT code", "values": {"formation energy": -0.339}, "minus_measured": {"formation energy": -0.045}, "volume_above_measured_percent": -4.7, "magnetic_order": "ferromagnetic", "vCPU_hours": 0.75, "longest_run": "Our DFT code, r²SCAN+D3 single point (8 atoms, 864 k-points, spin-polarised): 39 s on 4 vCPUs (Intel Xeon)"}, {"method": "r²SCAN+D4", "program": "our DFT code", "values": {"formation energy": -0.335}, "minus_measured": {"formation energy": -0.041}, "volume_above_measured_percent": -4.1, "magnetic_order": "ferromagnetic", "vCPU_hours": 0.87, "longest_run": "Our DFT code, r²SCAN+D4 single point (8 atoms, 864 k-points, spin-polarised): 71 s on 4 vCPUs (Intel Xeon)"}, {"method": "r²SCAN+rVV10", "program": "our DFT code", "values": {"formation energy": -0.332, "cohesive energy": 4.82}, "minus_measured": {"formation energy": -0.038, "cohesive energy": 0.26}, "volume_above_measured_percent": -4.1, "magnetic_order": "ferromagnetic", "vCPU_hours": 0.79, "longest_run": "Our DFT code, r²SCAN+rVV10 relaxation (16 atoms, 432 k-points, spin-polarised, 6 steps): 47 s on 16 vCPUs (Intel Xeon)", "notes_on_the_results": {"notes": ["Its formation energy is from ferromagnetic fcc Co (space group Fm-3m, lower in r²SCAN+rVV10 than its usual form), bcc V (space group Im-3m) and α-Ga (space group Cmce)."]}}], "hybrid functionals": [{"method": "HSE06", "program": "our DFT code", "values": {"formation energy": -0.301}, "minus_measured": {"formation energy": -0.007}, "volume_above_measured_percent": 2.8, "magnetic_order": "ferrimagnetic", "vCPU_hours": 12, "longest_run": "Our DFT code, HSE06 relaxation (8 atoms, 256 k-points, spin-polarised, 5 steps): 18 min on 16 vCPUs (Intel Xeon)", "notes_on_the_results": {"notes": ["Its formation energy is from ferromagnetic fcc Co (space group Fm-3m; HSE06 puts this form 146 meV per atom lower than hcp Co), bcc V (space group Im-3m, ferromagnetic in the lowest state that our search found in HSE06, unlike the real metal; the moments lower it by about 35 meV per atom) and α-Ga (space group Cmce)."]}}, {"method": "HSE06+D3", "program": "our DFT code", "values": {"formation energy": -0.346}, "minus_measured": {"formation energy": -0.052}, "volume_above_measured_percent": -5.7, "magnetic_order": "ferrimagnetic", "vCPU_hours": 5.4, "longest_run": "Our DFT code, HSE06+D3 relaxation (4 atoms, 8×8×8 k-mesh, spin-polarised, 4 steps): 4.0 min on 16 vCPUs (Intel Xeon)", "notes_on_the_results": {"notes": ["Its formation energy is from ferromagnetic fcc Co (space group Fm-3m; HSE06+D3 puts this form 180 meV per atom lower than hcp Co), bcc V (space group Im-3m, ferromagnetic in the lowest state that our search found in HSE06+D3, unlike the real metal; the moments lower it by about 35 meV per atom) and α-Ga (space group Cmce)."]}}, {"method": "HSEsol", "program": "our DFT code", "values": {"formation energy": -0.324}, "minus_measured": {"formation energy": -0.03}, "volume_above_measured_percent": -4.6, "magnetic_order": "ferrimagnetic", "vCPU_hours": 11, "longest_run": "Our DFT code, HSEsol relaxation (8 atoms, 256 k-points, spin-polarised, 4 steps): 11 min on 16 vCPUs (Intel Xeon)", "notes_on_the_results": {"notes": ["Its formation energy is from ferromagnetic fcc Co (space group Fm-3m; HSEsol puts this form 172 meV per atom lower than hcp Co), bcc V (space group Im-3m, ferromagnetic in the lowest state that our search found in HSEsol, unlike the real metal) and α-Ga (space group Cmce)."]}}, {"method": "r²SCAN0", "program": "our DFT code", "values": {"formation energy": -0.377}, "minus_measured": {"formation energy": -0.083}, "volume_above_measured_percent": 3.7, "magnetic_order": "ferrimagnetic", "vCPU_hours": 19, "longest_run": "Our DFT code, r²SCAN0 relaxation (8 atoms, 256 k-points, spin-polarised, 7 steps): 23 min on 16 vCPUs (Intel Xeon)", "notes_on_the_results": {"notes": ["Its formation energy is from hcp Co (space group P6_3/mmc, antiferromagnetic in the lowest state that our search found in r²SCAN0, unlike the real metal), bcc V (space group Im-3m, ferromagnetic in the lowest state that our search found in r²SCAN0, unlike the real metal) and α-Ga (space group Cmce)."]}}], "the RPA": [{"method": "RPA", "program": "VASP 6.6.1", "structure_from": "r²SCAN", "magnetic_order_of_its_ground_state": "ferromagnetic", "qualified_as": {"formation energy": "from ferromagnetic hcp Co"}, "uncertainty_of_the_calculation": {"formation energy": 0.05}, "notes": ["In our two tests on magnetic alloys the RPA was no surer than r²SCAN: both came within 0.02 eV per atom of CoPt's measured formation enthalpy, and bound FePt about 0.1 too strongly.", "The RPA's orbitals, r²SCAN's and not PBEsol's, were chosen here partly because they matched measured energies and volumes slightly better, in tests that may have included this crystal."], "values": {"formation energy": -0.27}, "minus_measured": {"formation energy": 0.02}}]}, "without_a_value": [{"methods": ["PBE+U in our DFT code"], "why": "Our set-up doesn't run it: PBE+U's Hubbard U and elements' energies were fitted to oxides, and don't hold in an alloy."}, {"methods": ["SCAN in VASP"], "why": "Our set-up doesn't run it."}, {"methods": ["AFQMC on cohesion, on r²SCAN in our DFT code"], "why": "Our set-up doesn't run it: As it's set up here, AFQMC walks closed shells at one k-point, so it takes only an insulator without moments, and this crystal isn't one."}, {"methods": ["diffusion Monte Carlo on cohesion, on r²SCAN in our DFT code"], "why": "Our set-up doesn't run it: As it's set up here, diffusion Monte Carlo takes only an insulator without moments, and this crystal isn't one."}]}